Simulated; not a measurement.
{"formula": "AlN", "space_group": "P6_3mc", "property": "zero-point shift of the gap", "units": {"zero-point shift of the gap": "meV"}, "notes": ["Where a quantity has two measured values, the differences are from the first that is of the same thing as the calculation.", "The starting structure is a measured one from the Crystallography Open Database, with 4 atoms in the primitive cell.", "A method without structure_from relaxed the crystal itself. Its time sums all of its runs on this crystal, with any search of magnetic orders. A method with structure_from starts from that ground state, whose runs its time leaves out, and so does one with relaxed_again_from, which then relaxes the crystal by its own method. Runs on elements and free atoms, which many crystals share, are mostly left out too. Machines differ, so like runs' times can differ severalfold. K-points are counted before symmetry."], "measured": [{"quantity": "zero-point shift of the gap", "value": -350, "conditions": "from extrapolating the gap's dependence on temperature", "source": "quoted by Miglio et al., arXiv:2011.12765, 2020"}, {"quantity": "zero-point shift of the gap", "value": -483, "conditions": "from extrapolating the gap's dependence on temperature", "source": "quoted by Miglio et al., arXiv:2011.12765, 2020"}], "calculated": {"with the shift by vibrations": [{"method": "r²SCAN's harmonic phonons, and in part a learned potential's expansion of a structure that it relaxed and DFT didn't", "program": "VASP 6.6.1; our DFT code; the learned potential PET-OMAD; the learned potential PET-MAD", "structure_from": "r²SCAN", "calculation": "the gap with temperature", "values": {"zero-point shift of the gap": -473}, "minus_measured": {"zero-point shift of the gap": -123}, "vCPU_hours": 3.6, "longest_run": "VASP, r²SCAN Allen–Heine–Cardona gap renormalisation with its ground state and finite-displacement supercells (72 atoms, 1 k-point, 31,104-point interpolated q-mesh of the 4-atom cell): 13 min on 16 vCPUs (Intel Xeon)"}]}}